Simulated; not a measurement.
{"formula": "LuNi2B2C", "space_group": "I4/mmm", "property": "magnetic order and moments", "units": {}, "notes": ["The starting structure is a calculated one from the Materials Project, with 6 atoms in the primitive cell.", "Each ground state has the lowest of a few collinear magnetic orders, which needn't be the real crystal's.", "A method without structure_from relaxed the crystal itself. Its time sums all of its runs on this crystal, with any search of magnetic orders. A method with structure_from starts from that ground state, whose runs its time leaves out, and so does one with relaxed_again_from, which then relaxes the crystal by its own method. Runs on elements and free atoms, which many crystals share, are mostly left out too. Machines differ, so like runs' times can differ severalfold. K-points are counted before symmetry."], "measured": [{"quantity": "magnetic order", "value": "none", "source": "quoted by Mizoguchi et al., arXiv:1103.0597, 2011"}], "calculated": {"the local density approximation": [{"method": "LDA, among collinear orders", "program": "our DFT code", "values": {"magnetic order": "none"}, "vCPU_hours": 0.086, "longest_run": "Our DFT code, LDA relaxation (6 atoms, 800 k-points, 6 steps): 25 s on 4 vCPUs (AMD EPYC)"}], "GGAs": [{"method": "AM05, among collinear orders", "program": "VASP 6.6.1", "values": {"magnetic order": "none"}}, {"method": "BLYP, among collinear orders", "program": "our DFT code", "values": {"magnetic order": "none"}, "vCPU_hours": 0.24, "longest_run": "Our DFT code, BLYP relaxation (6 atoms, 800 k-points, 7 steps): 49 s on 4 vCPUs (Intel Xeon)"}, {"method": "PBE, among collinear orders", "program": "our DFT code", "values": {"magnetic order": "none"}, "vCPU_hours": 0.2, "longest_run": "Our DFT code, PBE relaxation (6 atoms, 800 k-points, 5 steps): 26 s on 4 vCPUs (AMD EPYC)"}, {"method": "PBEsol, among collinear orders", "program": "our DFT code", "values": {"magnetic order": "none"}, "vCPU_hours": 0.2, "longest_run": "Our DFT code, PBEsol relaxation (6 atoms, 800 k-points, 6 steps): 26 s on 4 vCPUs (AMD EPYC)"}, {"method": "revPBE, among collinear orders", "program": "our DFT code", "values": {"magnetic order": "none"}, "vCPU_hours": 0.23, "longest_run": "Our DFT code, revPBE relaxation (6 atoms, 800 k-points, 6 steps): 44 s on 4 vCPUs (Intel Xeon)"}, {"method": "RPBE, among collinear orders", "program": "our DFT code", "values": {"magnetic order": "none"}, "vCPU_hours": 0.22, "longest_run": "Our DFT code, RPBE relaxation (6 atoms, 800 k-points, 6 steps): 28 s on 4 vCPUs (AMD EPYC)"}], "GGAs with dispersion forces": [{"method": "BEEF-vdW, among collinear orders", "program": "VASP 6.6.1", "values": {"magnetic order": "none"}}, {"method": "optB86b-vdW, among collinear orders", "program": "VASP 6.6.1", "values": {"magnetic order": "none"}}, {"method": "optB88-vdW, among collinear orders", "program": "VASP 6.6.1", "values": {"magnetic order": "none"}}, {"method": "PBE+D3, among collinear orders", "program": "our DFT code", "values": {"magnetic order": "none"}, "vCPU_hours": 0.21, "longest_run": "Our DFT code, PBE+D3 relaxation (6 atoms, 800 k-points, 6 steps): 29 s on 4 vCPUs (AMD EPYC)"}, {"method": "rev-vdW-DF2, among collinear orders", "program": "VASP 6.6.1", "values": {"magnetic order": "none"}}, {"method": "revPBE+D3, among collinear orders", "program": "our DFT code", "values": {"magnetic order": "none"}, "vCPU_hours": 0.23, "longest_run": "Our DFT code, revPBE+D3 relaxation (6 atoms, 800 k-points, 6 steps): 42 s on 4 vCPUs (Intel Xeon)"}, {"method": "rVV10, among collinear orders", "program": "VASP 6.6.1", "values": {"magnetic order": "none"}}, {"method": "vdW-DF-cx, among collinear orders", "program": "VASP 6.6.1", "values": {"magnetic order": "none"}}, {"method": "vdW-DF2, among collinear orders", "program": "VASP 6.6.1", "values": {"magnetic order": "none"}}, {"method": "vdW-DF3-opt2, among collinear orders", "program": "VASP 6.6.1", "values": {"magnetic order": "none"}}], "meta-GGAs": [{"method": "LAK, among collinear orders", "program": "VASP 6.6.1", "values": {"magnetic order": "none"}}, {"method": "MS2, among collinear orders", "program": "VASP 6.6.1", "values": {"magnetic order": "none"}}, {"method": "r²SCAN+D3, among collinear orders", "program": "our DFT code", "values": {"magnetic order": "none"}, "vCPU_hours": 0.46, "longest_run": "Our DFT code, r²SCAN+D3 relaxation (6 atoms, 800 k-points, 6 steps): 62 s on 4 vCPUs (Intel Xeon)"}, {"method": "r²SCAN+D4, among collinear orders", "program": "our DFT code", "values": {"magnetic order": "none"}, "vCPU_hours": 0.51, "longest_run": "Our DFT code, r²SCAN+D4 single point (12 atoms, 256 k-points, spin-polarised, light settings): 54 s on 4 vCPUs (Intel Xeon)"}, {"method": "r²SCAN+rVV10, among collinear orders", "program": "our DFT code", "values": {"magnetic order": "none"}, "vCPU_hours": 0.67, "longest_run": "Our DFT code, r²SCAN+rVV10 single point (12 atoms, 256 k-points, spin-polarised, light settings): 68 s on 4 vCPUs (Intel Xeon)"}, {"method": "r²SCAN, among collinear orders", "program": "our DFT code", "values": {"magnetic order": "none"}, "vCPU_hours": 0.46, "longest_run": "Our DFT code, r²SCAN single point (6 atoms, 512 k-points, spin-polarised, light settings): 58 s on 4 vCPUs (Intel Xeon)"}, {"method": "r²SCAN, among collinear orders", "program": "VASP 6.6.1", "values": {"magnetic order": "none"}}], "hybrid functionals": [{"method": "B3LYP, among a few collinear orders from r²SCAN's search", "program": "our DFT code", "values": {"magnetic order": "none"}, "vCPU_hours": 1.7, "longest_run": "Our DFT code, B3LYP relaxation (6 atoms, 243 k-points, 5 steps): 1.9 min on 16 vCPUs (AMD EPYC)"}, {"method": "HSE06+D3, among a few collinear orders from r²SCAN's search", "program": "our DFT code", "qualified_as": {"magnetic order": "its energy against the other sort of order wasn't established"}, "values": {"magnetic order": "ferromagnetic"}, "vCPU_hours": 4.0, "longest_run": "Our DFT code, HSE06+D3 relaxation (6 atoms, 243 k-points, spin-polarised, 6 steps): 6.0 min on 16 vCPUs (Intel Xeon)"}, {"method": "HSE06, among a few collinear orders from r²SCAN's search", "program": "our DFT code", "qualified_as": {"magnetic order": "its energy against the other sort of order wasn't established"}, "values": {"magnetic order": "ferromagnetic"}, "vCPU_hours": 3.0, "longest_run": "Our DFT code, HSE06 relaxation (6 atoms, 243 k-points, spin-polarised, 5 steps): 4.3 min on 16 vCPUs (Intel Xeon)"}, {"method": "HSEsol, among a few collinear orders from r²SCAN's search", "program": "our DFT code", "qualified_as": {"magnetic order": "its energy against the other sort of order wasn't established"}, "values": {"magnetic order": "ferromagnetic"}, "vCPU_hours": 3.2, "longest_run": "Our DFT code, HSEsol relaxation (6 atoms, 243 k-points, 6 steps): 3.4 min on 16 vCPUs (AMD EPYC)"}, {"method": "PBE0, among a few collinear orders from r²SCAN's search", "program": "our DFT code", "values": {"magnetic order": "none"}, "vCPU_hours": 2.3, "longest_run": "Our DFT code, PBE0 relaxation (6 atoms, 243 k-points, 8 steps): 4.0 min on 16 vCPUs (AMD EPYC)"}, {"method": "r²SCAN0, among a few collinear orders from r²SCAN's search", "program": "our DFT code", "qualified_as": {"magnetic order": "its energy against the other sort of order wasn't established"}, "values": {"magnetic order": "ferromagnetic"}, "vCPU_hours": 5.0, "longest_run": "Our DFT code, r²SCAN0 relaxation (6 atoms, 243 k-points, spin-polarised, 6 steps): 8.8 min on 16 vCPUs (Intel Xeon)"}, {"method": "r²SCANh, among a few collinear orders from r²SCAN's search", "program": "our DFT code", "qualified_as": {"magnetic order": "its energy against the other sort of order wasn't established"}, "values": {"magnetic order": "ferromagnetic"}, "vCPU_hours": 3.1, "longest_run": "Our DFT code, r²SCANh relaxation (6 atoms, 243 k-points, spin-polarised, 5 steps): 3.9 min on 16 vCPUs (AMD EPYC)"}]}, "without_a_value": [{"methods": ["PBE+U in our DFT code"], "why": "Our set-up doesn't run it: PBE+U's Hubbard U and elements' energies were fitted to oxides, and don't hold in an alloy."}, {"methods": ["SCAN in VASP"], "why": "Our set-up doesn't run it."}, {"methods": ["revTPSS in VASP"], "why": "Our set-up doesn't run it."}, {"methods": ["OFR2 in VASP"], "why": "Our set-up doesn't run it."}]}